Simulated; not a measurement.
{"formula": "Cd4As2Br3", "space_group": "Pa-3", "property": "cell", "units": {"volume": "Å³ per atom", "a": "Å"}, "notes": ["The measured volume is a single paper's, mostly at room temperature, and other papers' can differ from it by 1 or 2%.", "A calculated cell leaves out zero-point and thermal expansion, unless its method names them.", "The starting structure is a measured one from the Crystallography Open Database, with 72 atoms in the primitive cell.", "A method without structure_from relaxed the crystal itself. Its time sums all of its runs on this crystal, with any search of magnetic orders. A method with structure_from starts from that ground state, whose runs its time leaves out, and so does one with relaxed_again_from, which then relaxes the crystal by its own method. Runs on elements and free atoms, which many crystals share, are mostly left out too. Machines differ, so like runs' times can differ severalfold. K-points are counted before symmetry."], "measured": [{"quantity": "volume", "value": 27.95, "conditions": "at 150 K", "source": "Kars et al., Acta Crystallographica E, 2014; COD 2239407"}, {"quantity": "a", "value": 12.625, "conditions": "at 150 K", "source": "Kars et al., Acta Crystallographica E, 2014; COD 2239407"}], "calculated": {"the local density approximation": [{"method": "LDA", "program": "our DFT code", "values": {"volume": 26.59, "a": 12.418}, "minus_measured": {"volume": -1.36, "a": -0.207}, "volume_above_measured_percent": -4.8, "vCPU_hours": 1.1, "longest_run": "Our DFT code, LDA relaxation (72 atoms, 2×2×2 k-mesh, 5 steps): 65 s on 16 vCPUs (Intel Xeon)"}], "GGAs": [{"method": "AM05", "program": "VASP 6.6.1", "values": {"volume": 28.66, "a": 12.731}, "minus_measured": {"volume": 0.71, "a": 0.106}, "volume_above_measured_percent": 2.5}, {"method": "BLYP", "program": "our DFT code", "values": {"volume": 32.64, "a": 13.296}, "minus_measured": {"volume": 4.69, "a": 0.671}, "volume_above_measured_percent": 16.8, "vCPU_hours": 1.4, "longest_run": "Our DFT code, BLYP single point with band energies (72 atoms, 3×3×3 k-mesh, bands at 18 k-points): 2.1 min on 16 vCPUs (AMD EPYC)"}, {"method": "PBE", "program": "VASP 6.6.1", "values": {"volume": 30.12, "a": 12.943}, "minus_measured": {"volume": 2.17, "a": 0.318}, "volume_above_measured_percent": 7.8}, {"method": "PBE", "program": "our DFT code", "values": {"volume": 30.11, "a": 12.943}, "minus_measured": {"volume": 2.16, "a": 0.318}, "volume_above_measured_percent": 7.7, "vCPU_hours": 0.98, "longest_run": "Our DFT code, PBE single point (72 atoms, 4 k-points, spin-polarised): 94 s on 4 vCPUs (Intel Xeon)"}, {"method": "PBEsol", "program": "our DFT code", "values": {"volume": 27.91, "a": 12.619}, "minus_measured": {"volume": -0.04, "a": -0.006}, "volume_above_measured_percent": -0.1, "vCPU_hours": 0.72, "longest_run": "Our DFT code, PBEsol single point (72 atoms, 4 k-points, spin-polarised): 87 s on 4 vCPUs (Intel Xeon)"}, {"method": "PBEsol", "program": "VASP 6.6.1", "values": {"volume": 27.88, "a": 12.614}, "minus_measured": {"volume": -0.07, "a": -0.011}, "volume_above_measured_percent": -0.3}, {"method": "revPBE", "program": "our DFT code", "values": {"volume": 31.63, "a": 13.156}, "minus_measured": {"volume": 3.68, "a": 0.531}, "volume_above_measured_percent": 13.2, "vCPU_hours": 0.85, "longest_run": "Our DFT code, revPBE single point (72 atoms, 4 k-points, spin-polarised): 97 s on 4 vCPUs (Intel Xeon)"}, {"method": "RPBE", "program": "our DFT code", "values": {"volume": 32.17, "a": 13.231}, "minus_measured": {"volume": 4.22, "a": 0.606}, "volume_above_measured_percent": 15.1, "vCPU_hours": 0.48, "longest_run": "Our DFT code, RPBE single point (72 atoms, 4 k-points, spin-polarised): 94 s on 4 vCPUs (Intel Xeon)"}], "GGAs with dispersion forces": [{"method": "BEEF-vdW", "program": "VASP 6.6.1", "values": {"volume": 30.96, "a": 13.064}, "minus_measured": {"volume": 3.01, "a": 0.439}, "volume_above_measured_percent": 10.8}, {"method": "optB86b-vdW", "program": "VASP 6.6.1", "values": {"volume": 28.34, "a": 12.684}, "minus_measured": {"volume": 0.39, "a": 0.059}, "volume_above_measured_percent": 1.4}, {"method": "optB88-vdW", "program": "VASP 6.6.1", "values": {"volume": 28.97, "a": 12.778}, "minus_measured": {"volume": 1.02, "a": 0.153}, "volume_above_measured_percent": 3.7}, {"method": "PBE+D3", "program": "our DFT code", "values": {"volume": 28.1, "a": 12.648}, "minus_measured": {"volume": 0.15, "a": 0.023}, "volume_above_measured_percent": 0.6, "vCPU_hours": 0.61, "longest_run": "Our DFT code, PBE+D3 single point (72 atoms, 4 k-points, spin-polarised): 97 s on 4 vCPUs (Intel Xeon)"}, {"method": "rev-vdW-DF2", "program": "VASP 6.6.1", "values": {"volume": 28.62, "a": 12.725}, "minus_measured": {"volume": 0.67, "a": 0.1}, "volume_above_measured_percent": 2.4}, {"method": "revPBE+D3", "program": "our DFT code", "values": {"volume": 27.42, "a": 12.544}, "minus_measured": {"volume": -0.53, "a": -0.081}, "volume_above_measured_percent": -1.9, "vCPU_hours": 0.92, "longest_run": "Our DFT code, revPBE+D3 single point (72 atoms, 4 k-points, spin-polarised): 97 s on 4 vCPUs (Intel Xeon)"}, {"method": "rVV10", "program": "VASP 6.6.1", "values": {"volume": 29.43, "a": 12.844}, "minus_measured": {"volume": 1.48, "a": 0.219}, "volume_above_measured_percent": 5.3}, {"method": "vdW-DF-cx", "program": "VASP 6.6.1", "values": {"volume": 27.79, "a": 12.602}, "minus_measured": {"volume": -0.16, "a": -0.023}, "volume_above_measured_percent": -0.6}, {"method": "vdW-DF2", "program": "VASP 6.6.1", "values": {"volume": 32.32, "a": 13.251}, "minus_measured": {"volume": 4.37, "a": 0.626}, "volume_above_measured_percent": 15.6}, {"method": "vdW-DF3-opt2", "program": "VASP 6.6.1", "values": {"volume": 28.35, "a": 12.685}, "minus_measured": {"volume": 0.4, "a": 0.06}, "volume_above_measured_percent": 1.4}], "meta-GGAs": [{"method": "LAK", "program": "VASP 6.6.1", "values": {"volume": 30.46, "a": 12.992}, "minus_measured": {"volume": 2.51, "a": 0.367}, "volume_above_measured_percent": 9.0}, {"method": "MS2", "program": "VASP 6.6.1", "values": {"volume": 28.37, "a": 12.689}, "minus_measured": {"volume": 0.42, "a": 0.064}, "volume_above_measured_percent": 1.5}, {"method": "OFR2", "program": "VASP 6.6.1", "values": {"volume": 27.77, "a": 12.598}, "minus_measured": {"volume": -0.18, "a": -0.027}, "volume_above_measured_percent": -0.6}, {"method": "r²SCAN", "program": "our DFT code", "values": {"volume": 28.75, "a": 12.745}, "minus_measured": {"volume": 0.8, "a": 0.12}, "volume_above_measured_percent": 2.9, "vCPU_hours": 0.79, "longest_run": "Our DFT code, r²SCAN relaxation (72 atoms, 4 k-points, 4 steps): 50 s on 16 vCPUs (Intel Xeon)"}, {"method": "r²SCAN", "program": "VASP 6.6.1", "values": {"volume": 28.73, "a": 12.742}, "minus_measured": {"volume": 0.78, "a": 0.117}, "volume_above_measured_percent": 2.8}, {"method": "r²SCAN+D3", "program": "our DFT code", "values": {"volume": 28.01, "a": 12.634}, "minus_measured": {"volume": 0.06, "a": 0.009}, "volume_above_measured_percent": 0.2, "vCPU_hours": 0.94, "longest_run": "Our DFT code, r²SCAN+D3 relaxation (72 atoms, 4 k-points, 5 steps): 91 s on 16 vCPUs (AMD EPYC)"}, {"method": "r²SCAN+D4", "program": "our DFT code", "values": {"volume": 28.23, "a": 12.667}, "minus_measured": {"volume": 0.28, "a": 0.042}, "volume_above_measured_percent": 1.0, "vCPU_hours": 0.82, "longest_run": "Our DFT code, r²SCAN+D4 relaxation (72 atoms, 4 k-points, 5 steps): 54 s on 16 vCPUs (Intel Xeon)"}, {"method": "r²SCAN+rVV10", "program": "our DFT code", "values": {"volume": 27.91, "a": 12.62}, "minus_measured": {"volume": -0.04, "a": -0.005}, "volume_above_measured_percent": -0.1, "vCPU_hours": 0.95, "longest_run": "Our DFT code, r²SCAN+rVV10 single point with band energies (72 atoms, 2×2×2 k-mesh, bands at 6 k-points): 66 s on 16 vCPUs (Intel Xeon)"}, {"method": "r²SCAN-L", "program": "VASP 6.6.1", "values": {"volume": 29.21, "a": 12.812}, "minus_measured": {"volume": 1.26, "a": 0.187}, "volume_above_measured_percent": 4.5}, {"method": "SCAN", "program": "VASP 6.6.1", "values": {"volume": 28.43, "a": 12.697}, "minus_measured": {"volume": 0.48, "a": 0.072}, "volume_above_measured_percent": 1.7}], "hybrid functionals": [{"method": "B3LYP", "program": "our DFT code", "values": {"volume": 31.37, "a": 13.121}, "minus_measured": {"volume": 3.42, "a": 0.496}, "volume_above_measured_percent": 12.2, "vCPU_hours": 2.4, "longest_run": "Our DFT code, B3LYP relaxation (72 atoms, 1 k-point, 6 steps): 88 s on 32 vCPUs (AMD EPYC)"}, {"method": "HSE06", "program": "our DFT code", "values": {"volume": 29.56, "a": 12.863}, "minus_measured": {"volume": 1.61, "a": 0.238}, "volume_above_measured_percent": 5.8, "vCPU_hours": 2.9, "longest_run": "Our DFT code, HSE06 relaxation (72 atoms, 1 k-point, 6 steps): 2.4 min on 32 vCPUs (AMD EPYC)"}, {"method": "HSE06+D3", "program": "our DFT code", "values": {"volume": 27.37, "a": 12.537}, "minus_measured": {"volume": -0.58, "a": -0.088}, "volume_above_measured_percent": -2.1, "vCPU_hours": 3.2, "longest_run": "Our DFT code, HSE06+D3 single point (72 atoms, 1 k-point): 68 s on 32 vCPUs (Intel Xeon)"}, {"method": "HSEsol", "program": "our DFT code", "values": {"volume": 27.9, "a": 12.618}, "minus_measured": {"volume": -0.05, "a": -0.007}, "volume_above_measured_percent": -0.2, "vCPU_hours": 13, "longest_run": "Our DFT code, HSEsol relaxation (72 atoms, 1 k-point, 6 steps): 11 min on 32 vCPUs (AMD EPYC)"}, {"method": "PBE0", "program": "our DFT code", "values": {"volume": 29.44, "a": 12.845}, "minus_measured": {"volume": 1.49, "a": 0.22}, "volume_above_measured_percent": 5.3, "vCPU_hours": 3.6, "longest_run": "Our DFT code, PBE0 single point (72 atoms, 4 k-points): 3.3 min on 32 vCPUs (Intel Xeon)"}, {"method": "r²SCAN0", "program": "our DFT code", "values": {"volume": 28.64, "a": 12.728}, "minus_measured": {"volume": 0.69, "a": 0.103}, "volume_above_measured_percent": 2.5, "vCPU_hours": 3.8, "longest_run": "Our DFT code, r²SCAN0 single point (72 atoms, 4 k-points): 3.8 min on 32 vCPUs (Intel Xeon)"}, {"method": "r²SCANh", "program": "our DFT code", "values": {"volume": 28.79, "a": 12.75}, "minus_measured": {"volume": 0.84, "a": 0.125}, "volume_above_measured_percent": 3.0, "vCPU_hours": 2.7, "longest_run": "Our DFT code, r²SCANh single point (72 atoms, 4 k-points): 97 s on 32 vCPUs (Intel Xeon)"}]}, "without_a_value": [{"methods": ["HSE06 in VASP"], "why": "It gave no result. The cell is over our size limit for HSE06 in VASP, which counts its volume, electrons and k-points."}, {"methods": ["r²SCAN in ABINIT"], "why": "It gave no result. The electrons did not reach self-consistency."}, {"methods": ["revTPSS in VASP"], "why": "It gave no result. It was stopped before it finished."}]}